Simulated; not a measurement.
{"formula": "GdN", "space_group": "Fm-3m", "property": "magnetic order and moments", "units": {"net spin moment": "μB per formula unit"}, "notes": ["A real order can be non-collinear, or repeat over a longer distance than any of the few arrangements that are calculated.", "A measured moment includes the orbital part, which a calculation without spin–orbit coupling leaves out.", "The measured volume is a single paper's, mostly at room temperature, and other papers' can differ from it by 1 or 2%.", "A ground state's magnetic order is among collinear orders.", "A ground state's net spin moment is of the spins alone.", "A hybrid's magnetic order is among a few collinear orders from r²SCAN's search.", "The starting structure is a measured one from the Crystallography Open Database, with 2 atoms in the primitive cell.", "Each ground state has the lowest of a few collinear magnetic orders, which needn't be the real crystal's.", "A method without structure_from relaxed the crystal itself. Its time sums all of its runs on this crystal, with any search of magnetic orders. A method with structure_from starts from that ground state, whose runs its time leaves out, and so does one with relaxed_again_from, which then relaxes the crystal by its own method. Runs on elements and free atoms, which many crystals share, are mostly left out too. Machines differ, so like runs' times can differ severalfold. K-points are counted before symmetry."], "measured": [{"quantity": "magnetic order", "value": "ferromagnetic", "conditions": "at 10 K, by SQUID magnetometry, on a film 14 nm thick", "source": "Natali et al., arXiv:1004.5428, 2010"}, {"quantity": "net moment", "value": 7, "conditions": "roughly, at a low temperature, by SQUID magnetometry, on an epitaxial film", "source": "Trewick et al., arXiv:2502.02005, 2025"}], "calculated": {"the local density approximation": [{"method": "LDA", "program": "our DFT code", "qualified_as": {"magnetic order": "undecided"}, "values": {"magnetic order": "ferromagnetic", "net spin moment": 6.99}, "minus_measured": {"net spin moment": -0.01}, "volume_above_measured_percent": -6.9, "vCPU_hours": 0.41, "longest_run": "Our DFT code, LDA relaxation (4 atoms, 4,096 k-points, spin-polarised, 5 steps): 32 s on 16 vCPUs (Intel Xeon)"}], "GGAs": [{"method": "AM05", "program": "VASP 6.6.1", "qualified_as": {"magnetic order": "undecided"}, "values": {"magnetic order": "ferromagnetic", "net spin moment": 7.0}, "minus_measured": {"net spin moment": 0.0}, "volume_above_measured_percent": -4.3}, {"method": "BLYP", "program": "our DFT code", "qualified_as": {"net spin moment": "in its own antiferromagnetic order"}, "values": {"magnetic order": "antiferromagnetic", "net spin moment": 0.0}, "minus_measured": {"net spin moment": -7.0}, "volume_above_measured_percent": 2.9, "vCPU_hours": 0.27, "longest_run": "Our DFT code, BLYP relaxation (4 atoms, 4,096 k-points, spin-polarised, 5 steps): 27 s on 16 vCPUs (AMD EPYC)"}, {"method": "PBE", "program": "VASP 6.6.1", "qualified_as": {"magnetic order": "undecided"}, "values": {"magnetic order": "ferromagnetic", "net spin moment": 7.0}, "minus_measured": {"net spin moment": 0.0}, "volume_above_measured_percent": -0.7}, {"method": "PBE", "program": "our DFT code", "values": {"magnetic order": "ferromagnetic", "net spin moment": 7.0}, "minus_measured": {"net spin moment": 0.0}, "volume_above_measured_percent": -0.9, "vCPU_hours": 0.53, "longest_run": "Our DFT code, PBE relaxation (8 atoms, 2,048 k-points, spin-polarised, 5 steps): 53 s on 16 vCPUs (AMD EPYC)"}, {"method": "PBEsol", "program": "our DFT code", "values": {"magnetic order": "ferromagnetic", "net spin moment": 7.0}, "minus_measured": {"net spin moment": 0.0}, "volume_above_measured_percent": -4.5, "vCPU_hours": 0.69, "longest_run": "Our DFT code, PBEsol relaxation (8 atoms, 2,048 k-points, spin-polarised, 5 steps): 76 s on 16 vCPUs (AMD EPYC)"}, {"method": "PBEsol", "program": "VASP 6.6.1", "qualified_as": {"magnetic order": "undecided"}, "values": {"magnetic order": "ferromagnetic", "net spin moment": 7.0}, "minus_measured": {"net spin moment": 0.0}, "volume_above_measured_percent": -4.4}, {"method": "revPBE", "program": "our DFT code", "values": {"magnetic order": "ferromagnetic", "net spin moment": 7.0}, "minus_measured": {"net spin moment": 0.0}, "volume_above_measured_percent": 0.8, "vCPU_hours": 0.58, "longest_run": "Our DFT code, revPBE relaxation (8 atoms, 2,048 k-points, spin-polarised, 5 steps): 52 s on 16 vCPUs (AMD EPYC)"}, {"method": "RPBE", "program": "our DFT code", "qualified_as": {"magnetic order": "undecided"}, "values": {"magnetic order": "ferromagnetic", "net spin moment": 7.0}, "minus_measured": {"net spin moment": 0.0}, "volume_above_measured_percent": 1.5, "vCPU_hours": 0.35, "longest_run": "Our DFT code, RPBE relaxation (4 atoms, 4,096 k-points, spin-polarised, 5 steps): 29 s on 16 vCPUs (AMD EPYC)"}], "GGAs with dispersion forces": [{"method": "BEEF-vdW", "program": "VASP 6.6.1", "qualified_as": {"magnetic order": "undecided"}, "values": {"magnetic order": "ferromagnetic", "net spin moment": 7.0}, "minus_measured": {"net spin moment": 0.0}, "volume_above_measured_percent": 0.8}, {"method": "optB86b-vdW", "program": "VASP 6.6.1", "qualified_as": {"magnetic order": "undecided"}, "values": {"magnetic order": "ferromagnetic", "net spin moment": 7.0}, "minus_measured": {"net spin moment": 0.0}, "volume_above_measured_percent": -2.5}, {"method": "optB88-vdW", "program": "VASP 6.6.1", "qualified_as": {"magnetic order": "undecided"}, "values": {"magnetic order": "ferromagnetic", "net spin moment": 7.0}, "minus_measured": {"net spin moment": 0.0}, "volume_above_measured_percent": -1.3}, {"method": "PBE+D3", "program": "our DFT code", "values": {"magnetic order": "ferromagnetic", "net spin moment": 7.0}, "minus_measured": {"net spin moment": 0.0}, "volume_above_measured_percent": -3.6, "vCPU_hours": 0.72, "longest_run": "Our DFT code, PBE+D3 relaxation (4 atoms, 4,096 k-points, spin-polarised, 5 steps): 65 s on 16 vCPUs (AMD EPYC)"}, {"method": "rev-vdW-DF2", "program": "VASP 6.6.1", "qualified_as": {"magnetic order": "undecided"}, "values": {"magnetic order": "ferromagnetic", "net spin moment": 7.0}, "minus_measured": {"net spin moment": 0.0}, "volume_above_measured_percent": -2.3}, {"method": "revPBE+D3", "program": "our DFT code", "values": {"magnetic order": "ferromagnetic", "net spin moment": 7.0}, "minus_measured": {"net spin moment": 0.0}, "volume_above_measured_percent": -4.3, "vCPU_hours": 1.3, "longest_run": "Our DFT code, revPBE+D3 relaxation (4 atoms, 4,096 k-points, spin-polarised, 5 steps): 2.2 min on 16 vCPUs (AMD EPYC)"}, {"method": "rVV10", "program": "VASP 6.6.1", "qualified_as": {"magnetic order": "undecided"}, "values": {"magnetic order": "ferromagnetic", "net spin moment": 7.0}, "minus_measured": {"net spin moment": 0.0}, "volume_above_measured_percent": 0.8}, {"method": "vdW-DF-cx", "program": "VASP 6.6.1", "qualified_as": {"magnetic order": "undecided"}, "values": {"magnetic order": "ferromagnetic", "net spin moment": 7.0}, "minus_measured": {"net spin moment": 0.0}, "volume_above_measured_percent": -3.6}, {"method": "vdW-DF2", "program": "VASP 6.6.1", "qualified_as": {"magnetic order": "undecided", "net spin moment": "in its own antiferromagnetic order"}, "values": {"magnetic order": "antiferromagnetic", "net spin moment": 0.0}, "minus_measured": {"net spin moment": -7.0}, "volume_above_measured_percent": 5.5}, {"method": "vdW-DF3-opt2", "program": "VASP 6.6.1", "qualified_as": {"magnetic order": "undecided"}, "values": {"magnetic order": "ferromagnetic", "net spin moment": 7.0}, "minus_measured": {"net spin moment": 0.0}, "volume_above_measured_percent": -2.6}], "meta-GGAs": [{"method": "LAK", "program": "VASP 6.6.1", "qualified_as": {"magnetic order": "undecided"}, "values": {"magnetic order": "ferromagnetic", "net spin moment": 7.0}, "minus_measured": {"net spin moment": 0.0}, "volume_above_measured_percent": 1.7}, {"method": "r²SCAN", "program": "our DFT code", "values": {"magnetic order": "ferromagnetic", "net spin moment": 7.0}, "minus_measured": {"net spin moment": 0.0}, "volume_above_measured_percent": -1.5, "vCPU_hours": 0.33, "longest_run": "Our DFT code, r²SCAN single point (8 atoms, 2,048 k-points, spin-polarised): 24 s on 16 vCPUs (AMD EPYC)"}, {"method": "r²SCAN", "program": "VASP 6.6.1", "values": {"magnetic order": "ferromagnetic", "net spin moment": 7.0}, "minus_measured": {"net spin moment": 0.0}, "volume_above_measured_percent": -1.5}, {"method": "r²SCAN", "program": "ABINIT 10.8.3", "qualified_as": {"magnetic order": "undecided"}, "caution": "Some of these results are doubtful; see the notes after them.", "values": {"magnetic order": "ferromagnetic", "net spin moment": 7.0}, "minus_measured": {"net spin moment": 0.0}, "volume_above_measured_percent": 0.0, "notes_on_the_results": {"notes": ["The rougher runs and the final ones disagree by far more than their k-points explain, so they probably reached different fillings of the orbitals. So the differences from parallel spins in the list aren't couplings of the spins and aren't counted as such, and the order is in doubt."]}}, {"method": "r²SCAN+D3", "program": "our DFT code", "values": {"magnetic order": "ferromagnetic", "net spin moment": 7.0}, "minus_measured": {"net spin moment": 0.0}, "volume_above_measured_percent": -2.7, "vCPU_hours": 1.4, "longest_run": "Our DFT code, r²SCAN+D3 relaxation (8 atoms, 2,048 k-points, spin-polarised, 5 steps): 2.7 min on 16 vCPUs (Intel Xeon)"}, {"method": "r²SCAN+D4", "program": "our DFT code", "values": {"magnetic order": "ferromagnetic", "net spin moment": 7.0}, "minus_measured": {"net spin moment": 0.0}, "volume_above_measured_percent": -2.4, "vCPU_hours": 1.8, "longest_run": "Our DFT code, r²SCAN+D4 relaxation (8 atoms, 2,048 k-points, spin-polarised, 5 steps): 4.4 min on 16 vCPUs (Intel Xeon)"}, {"method": "r²SCAN+rVV10", "program": "our DFT code", "values": {"magnetic order": "ferromagnetic", "net spin moment": 7.0}, "minus_measured": {"net spin moment": 0.0}, "volume_above_measured_percent": -2.4, "vCPU_hours": 1.1, "longest_run": "Our DFT code, r²SCAN+rVV10 relaxation (8 atoms, 2,048 k-points, spin-polarised, 5 steps): 1.9 min on 16 vCPUs (AMD EPYC)"}], "hybrid functionals": [{"method": "B3LYP", "program": "our DFT code", "values": {"magnetic order": "ferromagnetic", "net spin moment": 7.0}, "minus_measured": {"net spin moment": 0.0}, "volume_above_measured_percent": 1.5, "vCPU_hours": 6.2, "longest_run": "Our DFT code, B3LYP relaxation (4 atoms, 864 k-points, spin-polarised, 6 steps): 8.6 min on 16 vCPUs (AMD EPYC)"}, {"method": "HSE06", "program": "our DFT code", "qualified_as": {"magnetic order": "undecided"}, "values": {"magnetic order": "ferromagnetic", "net spin moment": 7.0}, "minus_measured": {"net spin moment": 0.0}, "volume_above_measured_percent": -1.3, "vCPU_hours": 5.0, "longest_run": "Our DFT code, HSE06 relaxation (2 atoms, 12×12×12 k-mesh, spin-polarised, 4 steps): 9.5 min on 16 vCPUs (Intel Xeon)"}, {"method": "HSE06+D3", "program": "our DFT code", "qualified_as": {"magnetic order": "undecided"}, "values": {"magnetic order": "ferromagnetic", "net spin moment": 7.0}, "minus_measured": {"net spin moment": 0.0}, "volume_above_measured_percent": -4.9, "vCPU_hours": 6.6, "longest_run": "Our DFT code, HSE06+D3 relaxation (4 atoms, 864 k-points, spin-polarised, 6 steps): 8.7 min on 16 vCPUs (AMD EPYC)"}, {"method": "HSEsol", "program": "our DFT code", "qualified_as": {"magnetic order": "undecided"}, "values": {"magnetic order": "ferromagnetic", "net spin moment": 7.0}, "minus_measured": {"net spin moment": 0.0}, "volume_above_measured_percent": -3.6, "vCPU_hours": 6.8, "longest_run": "Our DFT code, HSEsol relaxation (4 atoms, 864 k-points, spin-polarised, 6 steps): 11 min on 16 vCPUs (AMD EPYC)"}, {"method": "PBE0", "program": "our DFT code", "values": {"magnetic order": "ferromagnetic", "net spin moment": 7.0}, "minus_measured": {"net spin moment": 0.0}, "volume_above_measured_percent": -1.2, "vCPU_hours": 8.5, "longest_run": "Our DFT code, PBE0 relaxation (4 atoms, 864 k-points, spin-polarised, 4 steps): 12 min on 16 vCPUs (AMD EPYC)"}, {"method": "r²SCAN0", "program": "our DFT code", "values": {"magnetic order": "ferromagnetic", "net spin moment": 7.0}, "minus_measured": {"net spin moment": 0.0}, "volume_above_measured_percent": -1.3, "vCPU_hours": 7.3, "longest_run": "Our DFT code, r²SCAN0 single point (4 atoms, 864 k-points, spin-polarised): 8.0 min on 16 vCPUs (Intel Xeon)"}, {"method": "r²SCANh", "program": "our DFT code", "qualified_as": {"magnetic order": "undecided"}, "values": {"magnetic order": "ferromagnetic", "net spin moment": 7.0}, "minus_measured": {"net spin moment": 0.0}, "volume_above_measured_percent": -1.4, "vCPU_hours": 7.1, "longest_run": "Our DFT code, r²SCANh relaxation (4 atoms, 864 k-points, spin-polarised, 4 steps): 6.7 min on 16 vCPUs (AMD EPYC)"}]}, "without_a_value": [{"methods": ["SCAN in VASP"], "why": "Our set-up doesn't run it."}, {"methods": ["revTPSS in VASP"], "why": "Our set-up doesn't run it."}, {"methods": ["MS2 in VASP"], "why": "Our set-up doesn't run it."}, {"methods": ["r²SCAN-L in VASP"], "why": "Our set-up doesn't run it."}, {"methods": ["OFR2 in VASP"], "why": "Our set-up doesn't run it."}]}